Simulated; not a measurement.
{"formula": "Li2BeF4", "space_group": "R-3", "property": "formation and cohesive energy", "units": {"formation energy": "eV per atom", "cohesive energy": "eV per atom"}, "notes": ["A measured enthalpy of formation is usually for about 298 K, and from the elements in their standard states. It includes zero-point motion and the heat that the compound and its elements take up from 0 K, which a calculated formation energy leaves out.", "The measured volume is a single paper's, mostly at room temperature, and other papers' can differ from it by 1 or 2%.", "The starting structure is a measured one from the Crystallography Open Database, with 42 atoms in the primitive cell.", "A method without structure_from relaxed the crystal itself. Its time sums all of its runs on this crystal, with any search of magnetic orders. A method with structure_from starts from that ground state, whose runs its time leaves out, and so does one with relaxed_again_from, which then relaxes the crystal by its own method. Runs on elements and free atoms, which many crystals share, are mostly left out too. Machines differ, so like runs' times can differ severalfold. K-points are counted before symmetry."], "measured": [{"quantity": "enthalpy of formation", "value": -3.365, "conditions": "at room temperature, taken here to be of the form with space group R-3", "source": "quoted by Friedrich et al., arXiv:1811.08952, 2018"}, {"quantity": "cohesive energy", "value": 4.79, "conditions": "as an enthalpy, which we made from the first enthalpy of formation above and the elements' measured enthalpies of atomisation at 298 K", "source": "for the elements, Cox et al., CODATA Key Values for Thermodynamics, 1989", "remark": "Vibrations, and the free atoms' spin–orbit coupling, usually put such a value below the cohesive energy that is calculated without them, most of all with light or with heavy elements."}], "calculated": {"learned potentials": [{"method": "MACE-MPA-0 (a learned potential that was trained on PBE), at its own relaxed structure and not DFT's", "program": "UPET 0.3.1; MACE 0.3.16; ASE 3.30", "values": {"formation energy": -3.107}, "minus_measured": {"formation energy": 0.258}, "vCPU_hours": 0.81, "longest_run": "The learned potentials MACE-MPA-0, PET-MAD, PET-OMat and PET-OMATPES, relaxation in each (28 atoms): 93 s on 4 vCPUs (AMD EPYC)", "time_is_shared_with": ["PET-MAD", "PET-OMATPES", "PET-OMat"]}, {"method": "PET-MAD (a learned potential that was trained on r²SCAN), at its own relaxed structure and not DFT's", "program": "UPET 0.3.1; MACE 0.3.16; ASE 3.30", "values": {"formation energy": -3.347}, "minus_measured": {"formation energy": 0.018}, "vCPU_hours": 0.81, "longest_run": "The learned potentials MACE-MPA-0, PET-MAD, PET-OMat and PET-OMATPES, relaxation in each (28 atoms): 93 s on 4 vCPUs (AMD EPYC)", "time_is_shared_with": ["PET-OMATPES", "PET-OMat", "MACE-MPA-0"]}, {"method": "PET-OMat (a learned potential that was trained on PBE), at its own relaxed structure and not DFT's", "program": "UPET 0.3.1; MACE 0.3.16; ASE 3.30", "values": {"formation energy": -3.118}, "minus_measured": {"formation energy": 0.247}, "vCPU_hours": 0.81, "longest_run": "The learned potentials MACE-MPA-0, PET-MAD, PET-OMat and PET-OMATPES, relaxation in each (28 atoms): 93 s on 4 vCPUs (AMD EPYC)", "time_is_shared_with": ["PET-MAD", "PET-OMATPES", "MACE-MPA-0"]}, {"method": "PET-OMATPES (a learned potential that was trained on r²SCAN), at its own relaxed structure and not DFT's", "program": "UPET 0.3.1; MACE 0.3.16; ASE 3.30", "values": {"formation energy": -3.355}, "minus_measured": {"formation energy": 0.01}, "vCPU_hours": 0.81, "longest_run": "The learned potentials MACE-MPA-0, PET-MAD, PET-OMat and PET-OMATPES, relaxation in each (28 atoms): 93 s on 4 vCPUs (AMD EPYC)", "time_is_shared_with": ["PET-MAD", "PET-OMat", "MACE-MPA-0"]}], "the local density approximation": [{"method": "LDA", "program": "our DFT code", "notes": ["Its PAW files were made for PBE, and in tests two programs' LDA formation energies typically differed by 0.01 eV per atom, and by 0.02 in oxides."], "values": {"formation energy": -3.31}, "minus_measured": {"formation energy": 0.055}, "volume_above_measured_percent": -6.3, "vCPU_hours": 0.2, "longest_run": "Our DFT code, LDA single point with band energies (42 atoms, 3×3×3 k-mesh, bands at 47 k-points): 16 s on 16 vCPUs (AMD EPYC)"}], "GGAs": [{"method": "BLYP", "program": "our DFT code", "values": {"formation energy": -3.309}, "minus_measured": {"formation energy": 0.056}, "volume_above_measured_percent": 4.8, "vCPU_hours": 0.19, "longest_run": "Our DFT code, BLYP single point with band energies (42 atoms, 3×3×3 k-mesh, bands at 22 k-points): 14 s on 16 vCPUs (AMD EPYC)"}, {"method": "PBE", "program": "VASP 6.6.1", "values": {"formation energy": -3.113}, "minus_measured": {"formation energy": 0.252}, "volume_above_measured_percent": 4.3}, {"method": "PBE", "program": "our DFT code", "values": {"formation energy": -3.118}, "minus_measured": {"formation energy": 0.247}, "volume_above_measured_percent": 4.1, "vCPU_hours": 0.3, "longest_run": "Our DFT code, PBE single point (42 atoms, 100 k-points): 26 s on 16 vCPUs (Intel Xeon)"}, {"method": "PBEsol", "program": "our DFT code", "values": {"formation energy": -3.109}, "minus_measured": {"formation energy": 0.256}, "volume_above_measured_percent": 0.6, "vCPU_hours": 0.2, "longest_run": "Our DFT code, PBEsol single point (42 atoms, 3×3×3 k-mesh, spin-polarised): 13 s on 4 vCPUs (AMD EPYC)"}, {"method": "PBEsol", "program": "VASP 6.6.1", "values": {"formation energy": -3.105}, "minus_measured": {"formation energy": 0.26}, "volume_above_measured_percent": 1.0}, {"method": "revPBE", "program": "our DFT code", "values": {"formation energy": -3.028}, "minus_measured": {"formation energy": 0.337}, "volume_above_measured_percent": 9.5, "vCPU_hours": 0.24, "longest_run": "Our DFT code, revPBE relaxation (42 atoms, 3×3×3 k-mesh, 6 steps): 16 s on 16 vCPUs (Intel Xeon)"}, {"method": "RPBE", "program": "our DFT code", "values": {"formation energy": -3.038}, "minus_measured": {"formation energy": 0.327}, "volume_above_measured_percent": 10.2, "vCPU_hours": 0.17, "longest_run": "Our DFT code, RPBE single point (42 atoms, 3×3×3 k-mesh, spin-polarised): 13 s on 4 vCPUs (AMD EPYC)"}], "GGAs with dispersion forces": [{"method": "BEEF-vdW", "program": "VASP 6.6.1", "values": {"formation energy": -3.249}, "minus_measured": {"formation energy": 0.116}, "volume_above_measured_percent": 6.1}, {"method": "optB86b-vdW", "program": "VASP 6.6.1", "values": {"formation energy": -3.228}, "minus_measured": {"formation energy": 0.137}, "volume_above_measured_percent": 1.9}, {"method": "optB88-vdW", "program": "VASP 6.6.1", "values": {"formation energy": -3.321}, "minus_measured": {"formation energy": 0.044}, "volume_above_measured_percent": 1.3}, {"method": "PBE+D3", "program": "our DFT code", "values": {"formation energy": -3.122}, "minus_measured": {"formation energy": 0.243}, "volume_above_measured_percent": 0.7, "vCPU_hours": 0.18, "longest_run": "Our DFT code, PBE+D3 single point (42 atoms, 3×3×3 k-mesh, spin-polarised): 11 s on 4 vCPUs (AMD EPYC)"}, {"method": "rev-vdW-DF2", "program": "VASP 6.6.1", "values": {"formation energy": -3.228}, "minus_measured": {"formation energy": 0.137}, "volume_above_measured_percent": 2.1}, {"method": "revPBE+D3", "program": "our DFT code", "values": {"formation energy": -3.027}, "minus_measured": {"formation energy": 0.338}, "volume_above_measured_percent": 2.2, "vCPU_hours": 0.22, "longest_run": "Our DFT code, revPBE+D3 single point with band energies (42 atoms, 3×3×3 k-mesh, bands at 47 k-points): 12 s on 16 vCPUs (Intel Xeon)"}, {"method": "rVV10", "program": "VASP 6.6.1", "values": {"formation energy": -3.25}, "minus_measured": {"formation energy": 0.115}, "volume_above_measured_percent": 1.2}, {"method": "vdW-DF-cx", "program": "VASP 6.6.1", "values": {"formation energy": -3.156}, "minus_measured": {"formation energy": 0.209}, "volume_above_measured_percent": 4.2}, {"method": "vdW-DF2", "program": "VASP 6.6.1", "values": {"formation energy": -3.446}, "minus_measured": {"formation energy": -0.081}, "volume_above_measured_percent": 3.7}, {"method": "vdW-DF3-opt2", "program": "VASP 6.6.1", "values": {"formation energy": -3.25}, "minus_measured": {"formation energy": 0.115}, "volume_above_measured_percent": 0.9}, {"method": "BEEF-vdW, with its ensemble's spread", "program": "VASP 6.6.1", "relaxed_again_from": "r²SCAN", "uncertainty_of_the_calculation": {"formation energy": 0.25}, "values": {"formation energy": -3.249}, "minus_measured": {"formation energy": 0.116}}], "meta-GGAs": [{"method": "LAK", "program": "VASP 6.6.1", "values": {"formation energy": -3.384}, "minus_measured": {"formation energy": -0.019}, "volume_above_measured_percent": -1.8}, {"method": "MS2", "program": "VASP 6.6.1", "values": {"formation energy": -3.09}, "minus_measured": {"formation energy": 0.275}, "volume_above_measured_percent": -1.0}, {"method": "r²SCAN", "program": "our DFT code", "values": {"formation energy": -3.331, "cohesive energy": 4.83}, "minus_measured": {"formation energy": 0.034, "cohesive energy": 0.04}, "volume_above_measured_percent": -1.1, "vCPU_hours": 0.18, "longest_run": "Our DFT code, r²SCAN single point (42 atoms, 3×3×3 k-mesh, spin-polarised): 8 s on 16 vCPUs (AMD EPYC)"}, {"method": "r²SCAN", "program": "VASP 6.6.1", "values": {"formation energy": -3.337, "cohesive energy": 4.81}, "minus_measured": {"formation energy": 0.028, "cohesive energy": 0.02}, "volume_above_measured_percent": -0.6}, {"method": "r²SCAN", "program": "ABINIT 10.8.3", "notes": ["With this program's PAW files, the formation energies of some oxides, nitrides and fluorides lay 0.04 to 0.07 eV per atom from another program's in tests."], "values": {"formation energy": -3.326}, "minus_measured": {"formation energy": 0.039}, "volume_above_measured_percent": -0.6}, {"method": "r²SCAN+D3", "program": "our DFT code", "values": {"formation energy": -3.337}, "minus_measured": {"formation energy": 0.028}, "volume_above_measured_percent": -2.6, "vCPU_hours": 0.19, "longest_run": "Our DFT code, r²SCAN+D3 single point with band energies (42 atoms, 3×3×3 k-mesh, bands at 47 k-points): 10 s on 16 vCPUs (AMD EPYC)"}, {"method": "r²SCAN+D4", "program": "our DFT code", "values": {"formation energy": -3.349}, "minus_measured": {"formation energy": 0.016}, "volume_above_measured_percent": -1.8, "vCPU_hours": 0.19, "longest_run": "Our DFT code, r²SCAN+D4 single point with band energies (42 atoms, 3×3×3 k-mesh, bands at 47 k-points): 13 s on 16 vCPUs (Intel Xeon)"}, {"method": "r²SCAN+rVV10", "program": "our DFT code", "values": {"formation energy": -3.348, "cohesive energy": 4.87}, "minus_measured": {"formation energy": 0.017, "cohesive energy": 0.08}, "volume_above_measured_percent": -2.3, "vCPU_hours": 0.23, "longest_run": "Our DFT code, r²SCAN+rVV10 single point with band energies (42 atoms, 3×3×3 k-mesh, bands at 47 k-points): 21 s on 16 vCPUs (AMD EPYC)"}, {"method": "SCAN", "program": "VASP 6.6.1", "values": {"formation energy": -3.36}, "minus_measured": {"formation energy": 0.005}, "volume_above_measured_percent": -1.9}], "hybrid functionals": [{"method": "B3LYP", "program": "our DFT code", "values": {"formation energy": -3.443}, "minus_measured": {"formation energy": -0.078}, "volume_above_measured_percent": 0.9, "vCPU_hours": 0.55, "longest_run": "Our DFT code, B3LYP single point with band energies (42 atoms, 3×3×3 k-mesh, bands at 1 k-point): 39 s on 16 vCPUs (AMD EPYC)"}, {"method": "HSE06", "program": "our DFT code", "values": {"formation energy": -3.254}, "minus_measured": {"formation energy": 0.111}, "volume_above_measured_percent": 0.5, "vCPU_hours": 0.48, "longest_run": "Our DFT code, HSE06 single point with band energies (42 atoms, 3×3×3 k-mesh, bands at 1 k-point): 30 s on 16 vCPUs (AMD EPYC)"}, {"method": "HSE06", "program": "VASP 6.6.1", "values": {"formation energy": -3.246}, "minus_measured": {"formation energy": 0.119}, "volume_above_measured_percent": 0.9}, {"method": "HSE06+D3", "program": "our DFT code", "values": {"formation energy": -3.255}, "minus_measured": {"formation energy": 0.11}, "volume_above_measured_percent": -2.7, "vCPU_hours": 0.58, "longest_run": "Our DFT code, HSE06 single point with band energies (42 atoms, 3×3×3 k-mesh, bands at 1 k-point): 45 s on 16 vCPUs (AMD EPYC)"}, {"method": "HSEsol", "program": "our DFT code", "values": {"formation energy": -3.263}, "minus_measured": {"formation energy": 0.102}, "volume_above_measured_percent": -2.1, "vCPU_hours": 1.2, "longest_run": "Our DFT code, HSEsol relaxation (42 atoms, 2×2×2 k-mesh, 4 steps): 2.1 min on 16 vCPUs (AMD EPYC)"}, {"method": "PBE0", "program": "our DFT code", "values": {"formation energy": -3.259}, "minus_measured": {"formation energy": 0.106}, "volume_above_measured_percent": 0.4, "vCPU_hours": 0.78, "longest_run": "Our DFT code, PBE0 relaxation (42 atoms, 2×2×2 k-mesh, 5 steps): 64 s on 16 vCPUs (Intel Xeon)"}, {"method": "r²SCAN0", "program": "our DFT code", "values": {"formation energy": -3.419}, "minus_measured": {"formation energy": -0.054}, "volume_above_measured_percent": -2.9, "vCPU_hours": 0.71, "longest_run": "Our DFT code, r²SCAN0 single point with band energies (42 atoms, 3×3×3 k-mesh, bands at 1 k-point): 66 s on 16 vCPUs (Intel Xeon)"}, {"method": "r²SCANh", "program": "our DFT code", "values": {"formation energy": -3.367}, "minus_measured": {"formation energy": -0.002}, "volume_above_measured_percent": -1.7, "vCPU_hours": 0.7, "longest_run": "Our DFT code, r²SCANh single point with band energies (42 atoms, 3×3×3 k-mesh, bands at 1 k-point): 86 s on 16 vCPUs (Intel Xeon)"}], "quantum Monte Carlo and coupled clusters": [{"method": "diffusion Monte Carlo", "program": "QMCPACK 4.4.0; Quantum ESPRESSO 7.5", "structure_from": "r²SCAN", "uncertainty_of_the_calculation": {"cohesive energy": 0.07}, "values": {"cohesive energy": 4.82}, "minus_measured": {"cohesive energy": 0.03}}]}, "without_a_value": [{"methods": ["AM05 in VASP"], "why": "It ran, and gave no value of this that we count. Its report says: Elemental F couldn't be calculated in AM05, so there is no formation energy."}, {"methods": ["revTPSS in VASP"], "why": "Our set-up doesn't run it."}, {"methods": ["r²SCAN-L in VASP"], "why": "Our set-up doesn't run it."}, {"methods": ["OFR2 in VASP"], "why": "Our set-up doesn't run it."}, {"methods": ["AFQMC on cohesion, on r²SCAN in our DFT code"], "why": "Our set-up doesn't run it: Its cell has over 96 electrons to be walked, which is too many for the memory that a run is given here, in the larger basis that a cohesive energy needs."}, {"methods": ["the RPA on formation and cohesion, on r²SCAN in our DFT code"], "why": "Our set-up doesn't run it: For the cell of this crystal, with 42 atoms in 449 Å³, one of the RPA's runs could outlast the 20 hours on 32 vCPUs that a run is given here. The time also goes by a cell's electrons and its symmetry."}]}